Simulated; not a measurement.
{"formula": "FeSe", "space_group": "P4/nmm", "property": "magnetic order and moments", "units": {}, "notes": ["The measured volume is a single paper's, mostly at room temperature, and other papers' can differ from it by 1 or 2%.", "The starting structure is a measured one from the Crystallography Open Database, with 4 atoms in the primitive cell.", "The ground states with a U are in PBE+U (U = 3.5 eV on Fe).", "Each ground state has the lowest of a few collinear magnetic orders, which needn't be the real crystal's.", "A method without structure_from relaxed the crystal itself. Its time sums all of its runs on this crystal, with any search of magnetic orders. A method with structure_from starts from that ground state, whose runs its time leaves out, and so does one with relaxed_again_from, which then relaxes the crystal by its own method. Runs on elements and free atoms, which many crystals share, are mostly left out too. Machines differ, so like runs' times can differ severalfold. K-points are counted before symmetry."], "notes_on_several_methods": [{"methods": ["BLYP, among collinear orders", "revPBE, among collinear orders", "RPBE, among collinear orders", "vdW-DF2, among collinear orders", "OFR2, among collinear orders", "revTPSS, among collinear orders"], "note": "The ground state's runs didn't search the filling of the open d or f shell, so a state of lower energy, perhaps with a gap, may have been missed."}], "caution": "Some of these results are doubtful; see the notes after them.", "measured": [{"quantity": "magnetic order", "value": "none", "conditions": "in the orthorhombic phase below about 87 K", "source": "quoted by Jiao et al., Scientific Reports, 2017"}], "calculated": {"GGAs": [{"method": "BLYP, among collinear orders", "program": "our DFT code", "caution": "Some of these results are doubtful; see the notes after them.", "values": {"magnetic order": "antiferromagnetic"}, "volume_above_measured_percent": 132.0, "vCPU_hours": 3.0, "longest_run": "Our DFT code, BLYP relaxation, unconverged (4 atoms, 490 k-points, spin-polarised, 30 steps): 1.9 min on 4 vCPUs (AMD EPYC)", "notes_on_the_results": {"notes": ["Its relaxation moved far from the starting structure, so its bonding may differ from the real crystal's."]}}, {"method": "revPBE, among collinear orders", "program": "our DFT code", "caution": "Some of these results are doubtful; see the notes after them.", "values": {"magnetic order": "antiferromagnetic"}, "volume_above_measured_percent": 54.6, "vCPU_hours": 3.4, "longest_run": "Our DFT code, revPBE relaxation (16 atoms, 108 k-points, spin-polarised, 18 steps): 92 s on 16 vCPUs (AMD EPYC)", "notes_on_the_results": {"notes": ["Its relaxed structure has space group Fmmm, to within 0.1 Å."]}}, {"method": "RPBE, among collinear orders", "program": "our DFT code", "caution": "Some of these results are doubtful; see the notes after them.", "values": {"magnetic order": "antiferromagnetic"}, "volume_above_measured_percent": 42.4, "vCPU_hours": 2.0, "longest_run": "Our DFT code, RPBE relaxation (16 atoms, 108 k-points, spin-polarised, 19 steps): 99 s on 16 vCPUs (AMD EPYC)", "notes_on_the_results": {"notes": ["Its relaxed structure has space group C2/m."]}}], "GGAs with dispersion forces": [{"method": "BEEF-vdW, among collinear orders", "program": "VASP 6.6.1", "values": {"magnetic order": "antiferromagnetic"}, "volume_above_measured_percent": 15.0, "notes_on_the_results": {"notes": ["Its relaxed structure has space group P-1."]}}, {"method": "vdW-DF2, among collinear orders", "program": "VASP 6.6.1", "values": {"magnetic order": "antiferromagnetic"}, "volume_above_measured_percent": 13.8}], "meta-GGAs": [{"method": "LAK, among collinear orders", "program": "VASP 6.6.1", "qualified_as": {"magnetic order": "undecided"}, "caution": "Some of these results are doubtful; see the notes after them.", "values": {"magnetic order": "antiferromagnetic"}, "volume_above_measured_percent": 19.7, "notes_on_the_results": {"notes": ["The order that is lowest in the list has no final run to set against this one, so the pattern of the opposed spins is in doubt.", "Parallel spins stay a metal, where this order has a gap. They may have missed a filling of the orbitals that would give them one too, so the difference between the two may not be a coupling of the spins, and isn't counted as one."]}}, {"method": "MS2, among collinear orders", "program": "VASP 6.6.1", "values": {"magnetic order": "antiferromagnetic"}, "volume_above_measured_percent": 9.5}, {"method": "OFR2, among collinear orders", "program": "VASP 6.6.1", "caution": "Some of these results are doubtful; see the notes after them.", "values": {"magnetic order": "antiferromagnetic"}, "volume_above_measured_percent": 6.6, "notes_on_the_results": {"notes": ["The order that is lowest in the list has no final run to set against this one, so the pattern of the opposed spins is in doubt."]}}, {"method": "revTPSS, among collinear orders", "program": "VASP 6.6.1", "values": {"magnetic order": "antiferromagnetic"}, "volume_above_measured_percent": -1.8}, {"method": "r²SCAN+D3, among collinear orders", "program": "our DFT code", "values": {"magnetic order": "antiferromagnetic"}, "volume_above_measured_percent": 7.2, "vCPU_hours": 3.3, "longest_run": "Our DFT code, r²SCAN+D3 relaxation (4 atoms, 490 k-points, spin-polarised, 12 steps): 57 s on 4 vCPUs (Intel Xeon)"}, {"method": "r²SCAN+D4, among collinear orders", "program": "our DFT code", "qualified_as": {"magnetic order": "undecided"}, "caution": "Some of these results are doubtful; see the notes after them.", "values": {"magnetic order": "antiferromagnetic"}, "volume_above_measured_percent": 8.6, "vCPU_hours": 4.0, "longest_run": "Our DFT code, r²SCAN+D4 relaxation (16 atoms, 135 k-points, spin-polarised, 10 steps): 91 s on 16 vCPUs (Intel Xeon)", "notes_on_the_results": {"notes": ["This order drops a symmetry axis through the Fe ions, whose partly filled d level can then take a filling of its orbitals that parallel spins may have missed. So its difference from parallel spins may not be a coupling of the spins and isn't counted as one, and the order is in doubt."]}}, {"method": "r²SCAN+rVV10, among collinear orders", "program": "our DFT code", "values": {"magnetic order": "antiferromagnetic"}, "volume_above_measured_percent": 6.8, "vCPU_hours": 3.6, "longest_run": "Our DFT code, r²SCAN+rVV10 relaxation (16 atoms, 128 k-points, spin-polarised, 9 steps): 70 s on 16 vCPUs (Intel Xeon)"}, {"method": "r²SCAN, among collinear orders", "program": "our DFT code", "values": {"magnetic order": "antiferromagnetic"}, "volume_above_measured_percent": 13.5, "vCPU_hours": 3.6, "longest_run": "Our DFT code, r²SCAN relaxation (8 atoms, 600 k-points, spin-polarised, 6 steps): 72 s on 16 vCPUs (Intel Xeon)"}, {"method": "r²SCAN, among collinear orders", "program": "VASP 6.6.1", "values": {"magnetic order": "antiferromagnetic"}, "volume_above_measured_percent": 13.4}], "functionals with a Hubbard U": [{"method": "PBE+U, among collinear orders", "program": "our DFT code", "caution": "Some of these results are doubtful; see the notes after them.", "values": {"magnetic order": "antiferromagnetic"}, "volume_above_measured_percent": 40.2, "vCPU_hours": 0.55, "longest_run": "Our DFT code, PBE+U search for the lowest filling of the orbitals (4 atoms, 32 k-points, spin-polarised, light settings): 41 s on 4 vCPUs (AMD EPYC)", "notes_on_the_results": {"notes": ["The order that is lowest in the list has no final run to set against this one, so the pattern of the opposed spins is in doubt."]}}], "hybrid functionals": [{"method": "B3LYP, among a few collinear orders from r²SCAN's search", "program": "our DFT code", "qualified_as": {"magnetic order": "its energy against the other sort of order wasn't established"}, "caution": "Some of these results are doubtful; see the notes after them.", "values": {"magnetic order": "antiferromagnetic"}, "volume_above_measured_percent": 116.6, "vCPU_hours": 9.6, "longest_run": "Our DFT code, B3LYP relaxation (4 atoms, 128 k-points, spin-polarised, 25 steps): 9.9 min on 16 vCPUs (Intel Xeon)"}, {"method": "HSE06+D3, among a few collinear orders from r²SCAN's search", "program": "our DFT code", "qualified_as": {"magnetic order": "its energy against the other sort of order wasn't established"}, "caution": "Some of these results are doubtful; see the notes after them.", "values": {"magnetic order": "antiferromagnetic"}, "volume_above_measured_percent": 4.2, "vCPU_hours": 15, "longest_run": "Our DFT code, HSE06+D3 relaxation (8 atoms, 4×4×4 k-mesh, spin-polarised, 11 steps): 25 min on 16 vCPUs (Intel Xeon)", "notes_on_the_results": {"notes": ["Its relaxation moved far from the starting structure, so its bonding may differ from the real crystal's.", "D3's coefficients change steeply with this crystal's size, which may have given it a false cell, energy, modulus or magnetic order."]}}, {"method": "HSEsol, among a few collinear orders from r²SCAN's search", "program": "our DFT code", "values": {"magnetic order": "antiferromagnetic"}, "volume_above_measured_percent": 11.6, "vCPU_hours": 8.5, "longest_run": "Our DFT code, HSEsol relaxation (4 atoms, 128 k-points, spin-polarised, 8 steps): 4.9 min on 16 vCPUs (Intel Xeon)"}, {"method": "PBE0, among a few collinear orders from r²SCAN's search", "program": "our DFT code", "qualified_as": {"magnetic order": "its energy against the other sort of order wasn't established"}, "caution": "Some of these results are doubtful; see the notes after them.", "values": {"magnetic order": "antiferromagnetic"}, "volume_above_measured_percent": 26.7, "vCPU_hours": 6.1, "longest_run": "Our DFT code, PBE0 relaxation (8 atoms, 64 k-points, spin-polarised, 9 steps): 2.7 min on 16 vCPUs (AMD EPYC)"}, {"method": "r²SCAN0, among a few collinear orders from r²SCAN's search", "program": "our DFT code", "qualified_as": {"magnetic order": "its energy against the other sort of order wasn't established"}, "values": {"magnetic order": "antiferromagnetic"}, "volume_above_measured_percent": 18.6, "vCPU_hours": 5.7, "longest_run": "Our DFT code, r²SCAN0 relaxation (8 atoms, 64 k-points, spin-polarised, 8 steps): 1.8 min on 16 vCPUs (AMD EPYC)"}, {"method": "r²SCANh, among a few collinear orders from r²SCAN's search", "program": "our DFT code", "qualified_as": {"magnetic order": "its energy against the other sort of order wasn't established"}, "values": {"magnetic order": "antiferromagnetic"}, "volume_above_measured_percent": 16.2, "vCPU_hours": 6.2, "longest_run": "Our DFT code, r²SCANh relaxation (4 atoms, 128 k-points, spin-polarised, 7 steps): 3.4 min on 16 vCPUs (AMD EPYC)"}]}, "without_a_value": [{"methods": ["SCAN in VASP"], "why": "Our set-up doesn't run it."}], "notes_on_the_results": {"notes_on_several_methods": [{"methods": ["BLYP, among collinear orders", "revPBE, among collinear orders", "RPBE, among collinear orders", "PBE+U, among collinear orders", "B3LYP, among a few collinear orders from r²SCAN's search", "PBE0, among a few collinear orders from r²SCAN's search"], "note": "Its layers, chains or molecules are all but unbound in this functional, so its volume probably depends on where the relaxation stopped."}, {"methods": ["LAK, among collinear orders", "B3LYP, among a few collinear orders from r²SCAN's search", "HSEsol, among a few collinear orders from r²SCAN's search", "PBE0, among a few collinear orders from r²SCAN's search", "r²SCAN0, among a few collinear orders from r²SCAN's search", "r²SCANh, among a few collinear orders from r²SCAN's search"], "note": "Its relaxed structure has space group Cmme."}]}}